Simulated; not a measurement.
{"formula": "Sb", "space_group": "R-3m", "property": "sound and Debye temperature", "units": {"Debye temperature": "K"}, "notes": ["The starting structure is a measured one from the Crystallography Open Database, with 2 atoms in the primitive cell.", "A method without structure_from relaxed the crystal itself. Its time sums all of its runs on this crystal, with any search of magnetic orders. A method with structure_from starts from that ground state, whose runs its time leaves out, and so does one with relaxed_again_from, which then relaxes the crystal by its own method. Runs on elements and free atoms, which many crystals share, are mostly left out too. Machines differ, so like runs' times can differ severalfold. K-points are counted before symmetry."], "caution": "Some of these results are doubtful; see the notes after them.", "measured": [{"quantity": "Debye temperature", "value": 210, "conditions": "from the low-temperature heat capacity", "source": "quoted by Singh et al., arXiv:1712.00293, 2017"}], "calculated": {"the local density approximation": [{"method": "LDA, from the elastic constants", "program": "our DFT code", "structure_from": "LDA", "calculation": "Christoffel's equation for sound", "values": {"Debye temperature": 222}, "minus_measured": {"Debye temperature": 12}, "vCPU_hours": 0.75, "longest_run": "Our DFT code, LDA relaxation in a fixed cell for the elastic constants (2 atoms, 19×19×19 k-mesh, 5 steps): 55 s on 16 vCPUs (Intel Xeon)"}], "GGAs": [{"method": "AM05, from the elastic constants", "program": "VASP 6.6.1", "structure_from": "AM05", "calculation": "Christoffel's equation for sound", "values": {"Debye temperature": 211}, "minus_measured": {"Debye temperature": 1}}, {"method": "PBE, from the elastic constants", "program": "our DFT code", "structure_from": "PBE", "calculation": "Christoffel's equation for sound", "notes": ["PBE has no long-range dispersion forces, so any speed that rests on contacts between neutral layers, chains or molecules is unsure."], "values": {"Debye temperature": 191}, "minus_measured": {"Debye temperature": -19}, "vCPU_hours": 0.77, "longest_run": "Our DFT code, PBE relaxation in a fixed cell for the elastic constants (2 atoms, 19×19×19 k-mesh, 5 steps): 93 s on 16 vCPUs (Intel Xeon)"}, {"method": "PBEsol, from the elastic constants", "program": "our DFT code", "structure_from": "PBEsol", "calculation": "Christoffel's equation for sound", "values": {"Debye temperature": 217}, "minus_measured": {"Debye temperature": 7}, "vCPU_hours": 0.48, "longest_run": "Our DFT code, PBEsol relaxation in a fixed cell for the elastic constants (2 atoms, 19×19×19 k-mesh, 4 steps): 37 s on 16 vCPUs (AMD EPYC)"}, {"method": "revPBE, from the elastic constants", "program": "our DFT code", "structure_from": "revPBE", "calculation": "Christoffel's equation for sound", "notes": ["revPBE has no long-range dispersion forces, so any speed that rests on contacts between neutral layers, chains or molecules is unsure."], "values": {"Debye temperature": 174}, "minus_measured": {"Debye temperature": -36}, "vCPU_hours": 0.57, "longest_run": "Our DFT code, revPBE relaxation in a fixed cell for the elastic constants (2 atoms, 19×19×19 k-mesh, 5 steps): 43 s on 16 vCPUs (Intel Xeon)"}, {"method": "RPBE, from the elastic constants", "program": "our DFT code", "structure_from": "RPBE", "calculation": "Christoffel's equation for sound", "notes": ["RPBE has no long-range dispersion forces, so any speed that rests on contacts between neutral layers, chains or molecules is unsure."], "values": {"Debye temperature": 164}, "minus_measured": {"Debye temperature": -46}, "vCPU_hours": 1.4, "longest_run": "Our DFT code, RPBE relaxation in a fixed cell for the elastic constants (2 atoms, 19×19×19 k-mesh, 5 steps): 1.9 min on 16 vCPUs (Intel Xeon)"}], "GGAs with dispersion forces": [{"method": "BEEF-vdW, from the elastic constants", "program": "VASP 6.6.1", "structure_from": "BEEF-vdW", "calculation": "Christoffel's equation for sound", "values": {"Debye temperature": 154}, "minus_measured": {"Debye temperature": -56}}, {"method": "optB86b-vdW, from the elastic constants", "program": "VASP 6.6.1", "structure_from": "optB86b-vdW", "calculation": "Christoffel's equation for sound", "values": {"Debye temperature": 204}, "minus_measured": {"Debye temperature": -6}}, {"method": "optB88-vdW, from the elastic constants", "program": "VASP 6.6.1", "structure_from": "optB88-vdW", "calculation": "Christoffel's equation for sound", "values": {"Debye temperature": 192}, "minus_measured": {"Debye temperature": -18}}, {"method": "PBE+D3, from the elastic constants", "program": "our DFT code", "structure_from": "PBE+D3", "calculation": "Christoffel's equation for sound", "values": {"Debye temperature": 219}, "minus_measured": {"Debye temperature": 9}, "vCPU_hours": 0.6, "longest_run": "Our DFT code, PBE+D3 relaxation in a fixed cell for the elastic constants (2 atoms, 19×19×19 k-mesh, 5 steps): 46 s on 16 vCPUs (Intel Xeon)"}, {"method": "rev-vdW-DF2, from the elastic constants", "program": "VASP 6.6.1", "structure_from": "rev-vdW-DF2", "calculation": "Christoffel's equation for sound", "values": {"Debye temperature": 201}, "minus_measured": {"Debye temperature": -9}}, {"method": "revPBE+D3, from the elastic constants", "program": "our DFT code", "structure_from": "revPBE+D3", "calculation": "Christoffel's equation for sound", "values": {"Debye temperature": 226}, "minus_measured": {"Debye temperature": 16}, "vCPU_hours": 0.96, "longest_run": "Our DFT code, revPBE+D3 relaxation in a fixed cell for the elastic constants (2 atoms, 19×19×19 k-mesh, 5 steps): 75 s on 16 vCPUs (Intel Xeon)"}, {"method": "rVV10, from the elastic constants", "program": "VASP 6.6.1", "structure_from": "rVV10", "calculation": "Christoffel's equation for sound", "values": {"Debye temperature": 188}, "minus_measured": {"Debye temperature": -22}}, {"method": "vdW-DF-cx, from the elastic constants", "program": "VASP 6.6.1", "structure_from": "vdW-DF-cx", "calculation": "Christoffel's equation for sound", "values": {"Debye temperature": 212}, "minus_measured": {"Debye temperature": 2}}, {"method": "vdW-DF2, from the elastic constants", "program": "VASP 6.6.1", "structure_from": "vdW-DF2", "calculation": "Christoffel's equation for sound", "values": {"Debye temperature": 131}, "minus_measured": {"Debye temperature": -79}}, {"method": "vdW-DF3-opt2, from the elastic constants", "program": "VASP 6.6.1", "structure_from": "vdW-DF3-opt2", "calculation": "Christoffel's equation for sound", "values": {"Debye temperature": 204}, "minus_measured": {"Debye temperature": -6}}], "meta-GGAs": [{"method": "LAK, from the elastic constants", "program": "VASP 6.6.1", "structure_from": "LAK", "calculation": "Christoffel's equation for sound", "notes": ["LAK has no long-range dispersion forces, so any speed that rests on contacts between neutral layers, chains or molecules is unsure."], "caution": "Some of these results are doubtful; see the notes after them.", "values": {"Debye temperature": 114}, "minus_measured": {"Debye temperature": -96}, "notes_on_the_results": {"notes": ["Its relaxation moved far from the starting structure, so its bonding may differ from the real crystal's."]}}, {"method": "MS2, from the elastic constants", "program": "VASP 6.6.1", "structure_from": "MS2", "calculation": "Christoffel's equation for sound", "values": {"Debye temperature": 224}, "minus_measured": {"Debye temperature": 14}}, {"method": "OFR2, from the elastic constants", "program": "VASP 6.6.1", "structure_from": "OFR2", "calculation": "Christoffel's equation for sound", "values": {"Debye temperature": 209}, "minus_measured": {"Debye temperature": -1}}, {"method": "r²SCAN+D3, from the elastic constants", "program": "our DFT code", "structure_from": "r²SCAN+D3", "calculation": "Christoffel's equation for sound", "values": {"Debye temperature": 209}, "minus_measured": {"Debye temperature": -1}, "vCPU_hours": 1.4, "longest_run": "Our DFT code, r²SCAN+D3 relaxation in a fixed cell for the elastic constants (2 atoms, 19×19×19 k-mesh, 5 steps): 2.0 min on 16 vCPUs (Intel Xeon)"}, {"method": "r²SCAN+D4, from the elastic constants", "program": "our DFT code", "structure_from": "r²SCAN+D4", "calculation": "Christoffel's equation for sound", "values": {"Debye temperature": 204}, "minus_measured": {"Debye temperature": -6}, "vCPU_hours": 1.3, "longest_run": "Our DFT code, r²SCAN+D4 relaxation in a fixed cell for the elastic constants (2 atoms, 19×19×19 k-mesh, 5 steps): 95 s on 16 vCPUs (Intel Xeon)"}, {"method": "r²SCAN+rVV10, from the elastic constants", "program": "our DFT code", "structure_from": "r²SCAN+rVV10", "calculation": "Christoffel's equation for sound", "values": {"Debye temperature": 208}, "minus_measured": {"Debye temperature": -2}, "vCPU_hours": 0.65, "longest_run": "Our DFT code, r²SCAN+rVV10 relaxation in a fixed cell for the elastic constants (2 atoms, 19×19×19 k-mesh, 4 steps): 37 s on 16 vCPUs (AMD EPYC)"}, {"method": "r²SCAN, from the elastic constants", "program": "our DFT code", "structure_from": "r²SCAN", "calculation": "Christoffel's equation for sound", "notes": ["r²SCAN has no long-range dispersion forces, so any speed that rests on contacts between neutral layers, chains or molecules is unsure."], "values": {"Debye temperature": 192}, "minus_measured": {"Debye temperature": -18}, "vCPU_hours": 0.9, "longest_run": "Our DFT code, r²SCAN relaxation in a fixed cell for the elastic constants (2 atoms, 19×19×19 k-mesh, 5 steps): 70 s on 16 vCPUs (AMD EPYC)"}, {"method": "r²SCAN, from the elastic constants", "program": "VASP 6.6.1", "structure_from": "r²SCAN", "calculation": "Christoffel's equation for sound", "notes": ["r²SCAN has no long-range dispersion forces, so any speed that rests on contacts between neutral layers, chains or molecules is unsure."], "values": {"Debye temperature": 193}, "minus_measured": {"Debye temperature": -17}}, {"method": "SCAN, from the elastic constants", "program": "VASP 6.6.1", "structure_from": "SCAN", "calculation": "Christoffel's equation for sound", "caution": "Some of these results are doubtful; see the notes after them.", "values": {"Debye temperature": 218}, "minus_measured": {"Debye temperature": 8}, "notes_on_the_results": {"notes": ["The constants are rough, as the different strains' results disagree by up to 7 GPa."]}}], "hybrid functionals": [{"method": "HSE06+D3, from the polycrystal's moduli", "program": "our DFT code", "structure_from": "HSE06+D3", "calculation": "small strains in HSE06", "notes": ["Our DFT code strained the relaxed crystal in HSE06+D3. Its stresses are corrected for a coarse k-mesh by runs of r²SCAN+rVV10."], "caution": "Some of these results are doubtful; see the notes after them.", "values": {"Debye temperature": 253}, "minus_measured": {"Debye temperature": 43}, "vCPU_hours": 7.0, "longest_run": "Our DFT code, HSE06+D3 relaxation in a fixed cell for the elastic constants (2 atoms, 9×9×9 k-mesh, 5 steps): 3.4 min on 16 vCPUs (AMD EPYC)", "notes_on_the_results": {"notes": ["With 1,000 k-points on the coarse mesh in place of 729, the bulk and shear moduli are 51.1 and 38.9 GPa, and single strains' stiffnesses move by up to 2%."]}}, {"method": "HSEsol, from the polycrystal's moduli", "program": "our DFT code", "structure_from": "HSEsol", "calculation": "small strains in a hybrid", "notes": ["Our DFT code strained the relaxed crystal in HSEsol. Its stresses are corrected for a coarse k-mesh by runs of r²SCAN."], "caution": "Some of these results are doubtful; see the notes after them.", "values": {"Debye temperature": 234}, "minus_measured": {"Debye temperature": 24}, "vCPU_hours": 6.7, "longest_run": "Our DFT code, HSEsol relaxation in a fixed cell for the elastic constants (2 atoms, 9×9×9 k-mesh, 5 steps): 5.5 min on 16 vCPUs (Intel Xeon)", "notes_on_the_results": {"notes": ["With 1,000 k-points on the coarse mesh in place of 729, the bulk and shear moduli are 44.1 and 32.8 GPa, and single strains' stiffnesses move by up to 2%."]}}, {"method": "PBE0, from the polycrystal's moduli", "program": "our DFT code", "structure_from": "PBE0", "calculation": "small strains in a hybrid", "notes": ["Our DFT code strained the relaxed crystal in PBE0. Its stresses are corrected for a coarse k-mesh by runs of r²SCAN.", "With unscreened exchange a metal's shear constants may be further off."], "caution": "Some of these results are doubtful; see the notes after them.", "values": {"Debye temperature": 213}, "minus_measured": {"Debye temperature": 3}, "vCPU_hours": 7.9, "longest_run": "Our DFT code, PBE0 single point for the elastic constants (2 atoms, 1,024 k-points): 3.8 min on 16 vCPUs (Intel Xeon)", "notes_on_the_results": {"notes": ["With 1,024 k-points on the coarse mesh in place of 729, the bulk and shear moduli are 36.8 and 28.2 GPa, and single strains' stiffnesses move by up to 11%."]}}, {"method": "r²SCAN0, from the polycrystal's moduli", "program": "our DFT code", "structure_from": "r²SCAN0", "calculation": "small strains in a hybrid", "notes": ["Our DFT code strained the relaxed crystal in r²SCAN0. Its stresses are corrected for a coarse k-mesh by runs of r²SCAN.", "With unscreened exchange a metal's shear constants may be further off."], "caution": "Some of these results are doubtful; see the notes after them.", "values": {"Debye temperature": 204}, "minus_measured": {"Debye temperature": -6}, "vCPU_hours": 9.6, "longest_run": "Our DFT code, r²SCAN0 relaxation in a fixed cell for the elastic constants (2 atoms, 9×9×9 k-mesh, 4 steps): 7.9 min on 16 vCPUs (AMD EPYC)", "notes_on_the_results": {"notes": ["With 1,024 k-points on the coarse mesh in place of 729, the bulk and shear moduli are 34.2 and 26.6 GPa, and single strains' stiffnesses move by up to 17%."]}}, {"method": "r²SCANh, from the polycrystal's moduli", "program": "our DFT code", "structure_from": "r²SCANh", "calculation": "small strains in a hybrid", "notes": ["Our DFT code strained the relaxed crystal in r²SCANh. Its stresses are corrected for a coarse k-mesh by runs of r²SCAN.", "With unscreened exchange a metal's shear constants may be further off."], "caution": "Some of these results are doubtful; see the notes after them.", "values": {"Debye temperature": 206}, "minus_measured": {"Debye temperature": -4}, "vCPU_hours": 7.3, "longest_run": "Our DFT code, r²SCANh relaxation in a fixed cell for the elastic constants (2 atoms, 9×9×9 k-mesh, 3 steps): 4.3 min on 16 vCPUs (Intel Xeon)", "notes_on_the_results": {"notes": ["With 1,024 k-points on the coarse mesh in place of 729, the bulk and shear moduli are 34.6 and 25.6 GPa, and single strains' stiffnesses move by up to 4%."]}}]}, "without_a_value": [{"methods": ["Christoffel's equation for sound, on BLYP in our DFT code"], "why": "It ran, and gave no value of this that we count. Its report says: Hill's mean would give a bulk modulus of 3.8 GPa and a shear modulus of 2.8 GPa. Those may be far off, and don't count as results, since the strain ε₃ costs too little to tell whether the crystal is mechanically stable."}, {"methods": ["small strains in a hybrid, on B3LYP in our DFT code"], "why": "It ran, and gave no value of this that we count. Its report says: Hill's mean would give a bulk modulus of 4.6 GPa and a shear modulus of 3.4 GPa. Those may be far off, and don't count as results, since the strain ε₃ costs too little to tell whether the crystal is mechanically stable."}, {"methods": ["Christoffel's equation for sound, on revTPSS in VASP"], "why": "It ran, and gave no value of this that we count. Its report says: Sound, from the elastic constants by VASP's revTPSS: not settled. The energy jumps in a strained cell, as it does where the electrons end in another state, so the stresses give no reliable elastic constants."}], "notes_on_the_results": {"notes_on_several_methods": [{"methods": ["HSE06+D3, from the polycrystal's moduli", "HSEsol, from the polycrystal's moduli", "PBE0, from the polycrystal's moduli", "r²SCAN0, from the polycrystal's moduli", "r²SCANh, from the polycrystal's moduli"], "note": "r²SCAN has next to no gap there, so that correction is rough."}]}}